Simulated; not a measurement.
{"formula": "AgInS2", "space_group": "I-42d", "property": "cell", "units": {"volume": "Å³ per atom", "a": "Å", "c": "Å"}, "notes": ["The measured volume is a single paper's, mostly at room temperature, and other papers' can differ from it by 1 or 2%.", "A calculated cell leaves out zero-point and thermal expansion, unless its method names them.", "The starting structure is a measured one from the Crystallography Open Database, with 8 atoms in the primitive cell.", "A method without structure_from relaxed the crystal itself. Its time sums all of its runs on this crystal, with any search of magnetic orders. A method with structure_from starts from that ground state, whose runs its time leaves out, and so does one with relaxed_again_from, which then relaxes the crystal by its own method. Runs on elements and free atoms, which many crystals share, are mostly left out too. Machines differ, so like runs' times can differ severalfold. K-points are counted before symmetry."], "measured": [{"quantity": "volume", "value": 24.16, "conditions": "at an unlisted temperature", "source": "Vaipolin et al., Crystal Research and Technology, 1988; COD 1509402"}, {"quantity": "a", "value": 5.876, "conditions": "at an unlisted temperature", "source": "Vaipolin et al., Crystal Research and Technology, 1988; COD 1509402"}, {"quantity": "c", "value": 11.198, "conditions": "at an unlisted temperature", "source": "Vaipolin et al., Crystal Research and Technology, 1988; COD 1509402"}], "calculated": {"the local density approximation": [{"method": "LDA", "program": "our DFT code", "values": {"volume": 23.06, "a": 5.727, "c": 11.247}, "minus_measured": {"volume": -1.1, "a": -0.149, "c": 0.049}, "volume_above_measured_percent": -4.6, "vCPU_hours": 0.11, "longest_run": "Our DFT code, LDA single point with band energies (8 atoms, 147 k-points, bands at 70 k-points): 17 s on 4 vCPUs (Intel Xeon)"}], "GGAs": [{"method": "AM05", "program": "VASP 6.6.1", "values": {"volume": 24.06, "a": 5.816, "c": 11.383}, "minus_measured": {"volume": -0.1, "a": -0.06, "c": 0.185}, "volume_above_measured_percent": -0.4}, {"method": "BLYP", "program": "our DFT code", "values": {"volume": 26.96, "a": 6.064, "c": 11.73}, "minus_measured": {"volume": 2.8, "a": 0.188, "c": 0.532}, "volume_above_measured_percent": 11.6, "vCPU_hours": 0.11, "longest_run": "Our DFT code, BLYP relaxation (8 atoms, 5×5×5 k-mesh, 6 steps): 16 s on 4 vCPUs (Intel Xeon)"}, {"method": "PBE", "program": "VASP 6.6.1", "values": {"volume": 25.25, "a": 5.926, "c": 11.506}, "minus_measured": {"volume": 1.09, "a": 0.05, "c": 0.308}, "volume_above_measured_percent": 4.5}, {"method": "PBE", "program": "our DFT code", "values": {"volume": 25.24, "a": 5.925, "c": 11.503}, "minus_measured": {"volume": 1.08, "a": 0.049, "c": 0.305}, "volume_above_measured_percent": 4.5, "vCPU_hours": 0.13, "longest_run": "Our DFT code, PBE relaxation (8 atoms, 5×5×5 k-mesh, 5 steps): 25 s on 4 vCPUs (Intel Xeon)"}, {"method": "PBEsol", "program": "our DFT code", "values": {"volume": 23.85, "a": 5.8, "c": 11.342}, "minus_measured": {"volume": -0.31, "a": -0.076, "c": 0.144}, "volume_above_measured_percent": -1.3, "vCPU_hours": 0.12, "longest_run": "Our DFT code, PBEsol relaxation (8 atoms, 5×5×5 k-mesh, 5 steps): 25 s on 4 vCPUs (Intel Xeon)"}, {"method": "PBEsol", "program": "VASP 6.6.1", "values": {"volume": 23.87, "a": 5.803, "c": 11.341}, "minus_measured": {"volume": -0.29, "a": -0.073, "c": 0.143}, "volume_above_measured_percent": -1.2}, {"method": "revPBE", "program": "our DFT code", "values": {"volume": 26.07, "a": 5.998, "c": 11.594}, "minus_measured": {"volume": 1.91, "a": 0.122, "c": 0.396}, "volume_above_measured_percent": 7.9, "vCPU_hours": 0.13, "longest_run": "Our DFT code, revPBE single point with band energies (8 atoms, 147 k-points, bands at 70 k-points): 35 s on 4 vCPUs (Intel Xeon)"}, {"method": "RPBE", "program": "our DFT code", "values": {"volume": 26.39, "a": 6.026, "c": 11.63}, "minus_measured": {"volume": 2.23, "a": 0.15, "c": 0.432}, "volume_above_measured_percent": 9.2, "vCPU_hours": 0.094, "longest_run": "Our DFT code, RPBE relaxation (8 atoms, 5×5×5 k-mesh, 5 steps): 26 s on 4 vCPUs (Intel Xeon)"}], "GGAs with dispersion forces": [{"method": "BEEF-vdW", "program": "VASP 6.6.1", "values": {"volume": 25.95, "a": 6.009, "c": 11.501}, "minus_measured": {"volume": 1.79, "a": 0.133, "c": 0.303}, "volume_above_measured_percent": 7.4}, {"method": "optB86b-vdW", "program": "VASP 6.6.1", "values": {"volume": 24.55, "a": 5.885, "c": 11.342}, "minus_measured": {"volume": 0.39, "a": 0.009, "c": 0.144}, "volume_above_measured_percent": 1.6}, {"method": "optB88-vdW", "program": "VASP 6.6.1", "values": {"volume": 25.05, "a": 5.927, "c": 11.409}, "minus_measured": {"volume": 0.89, "a": 0.051, "c": 0.211}, "volume_above_measured_percent": 3.7}, {"method": "PBE+D3", "program": "our DFT code", "values": {"volume": 24.27, "a": 5.853, "c": 11.336}, "minus_measured": {"volume": 0.11, "a": -0.023, "c": 0.138}, "volume_above_measured_percent": 0.4, "vCPU_hours": 0.12, "longest_run": "Our DFT code, PBE+D3 relaxation (8 atoms, 5×5×5 k-mesh, 5 steps): 25 s on 4 vCPUs (Intel Xeon)"}, {"method": "rev-vdW-DF2", "program": "VASP 6.6.1", "values": {"volume": 24.67, "a": 5.892, "c": 11.37}, "minus_measured": {"volume": 0.51, "a": 0.016, "c": 0.172}, "volume_above_measured_percent": 2.1}, {"method": "revPBE+D3", "program": "our DFT code", "values": {"volume": 24.03, "a": 5.857, "c": 11.211}, "minus_measured": {"volume": -0.13, "a": -0.019, "c": 0.013}, "volume_above_measured_percent": -0.5, "vCPU_hours": 0.089, "longest_run": "Our DFT code, revPBE+D3 relaxation (8 atoms, 5×5×5 k-mesh, 5 steps): 25 s on 4 vCPUs (Intel Xeon)"}, {"method": "rVV10", "program": "VASP 6.6.1", "values": {"volume": 25.43, "a": 5.957, "c": 11.467}, "minus_measured": {"volume": 1.27, "a": 0.081, "c": 0.269}, "volume_above_measured_percent": 5.2}, {"method": "vdW-DF-cx", "program": "VASP 6.6.1", "values": {"volume": 24.17, "a": 5.842, "c": 11.329}, "minus_measured": {"volume": 0.01, "a": -0.034, "c": 0.131}, "volume_above_measured_percent": 0.0}, {"method": "vdW-DF2", "program": "VASP 6.6.1", "values": {"volume": 27.53, "a": 6.129, "c": 11.724}, "minus_measured": {"volume": 3.37, "a": 0.253, "c": 0.526}, "volume_above_measured_percent": 13.9}, {"method": "vdW-DF3-opt2", "program": "VASP 6.6.1", "values": {"volume": 24.5, "a": 5.877, "c": 11.349}, "minus_measured": {"volume": 0.34, "a": 0.001, "c": 0.151}, "volume_above_measured_percent": 1.4}], "meta-GGAs": [{"method": "LAK", "program": "VASP 6.6.1", "values": {"volume": 26.02, "a": 6.03, "c": 11.447}, "minus_measured": {"volume": 1.86, "a": 0.154, "c": 0.249}, "volume_above_measured_percent": 7.7}, {"method": "MS2", "program": "VASP 6.6.1", "values": {"volume": 24.59, "a": 5.89, "c": 11.339}, "minus_measured": {"volume": 0.43, "a": 0.014, "c": 0.141}, "volume_above_measured_percent": 1.7}, {"method": "revTPSS", "program": "VASP 6.6.1", "values": {"volume": 24.73, "a": 5.91, "c": 11.33}, "minus_measured": {"volume": 0.57, "a": 0.034, "c": 0.132}, "volume_above_measured_percent": 2.4}, {"method": "r²SCAN", "program": "our DFT code", "values": {"volume": 24.62, "a": 5.897, "c": 11.328}, "minus_measured": {"volume": 0.46, "a": 0.021, "c": 0.13}, "volume_above_measured_percent": 1.9, "vCPU_hours": 0.089, "longest_run": "Our DFT code, r²SCAN single point with band energies (8 atoms, 147 k-points, bands at 70 k-points): 38 s on 4 vCPUs (Intel Xeon)"}, {"method": "r²SCAN", "program": "VASP 6.6.1", "values": {"volume": 24.61, "a": 5.896, "c": 11.329}, "minus_measured": {"volume": 0.45, "a": 0.02, "c": 0.131}, "volume_above_measured_percent": 1.8}, {"method": "r²SCAN", "program": "ABINIT 10.8.3", "values": {"volume": 24.64, "a": 5.896, "c": 11.339}, "minus_measured": {"volume": 0.48, "a": 0.02, "c": 0.141}, "volume_above_measured_percent": 2.0}, {"method": "r²SCAN+D3", "program": "our DFT code", "values": {"volume": 24.22, "a": 5.868, "c": 11.254}, "minus_measured": {"volume": 0.06, "a": -0.008, "c": 0.056}, "volume_above_measured_percent": 0.2, "vCPU_hours": 0.14, "longest_run": "Our DFT code, r²SCAN+D3 relaxation (8 atoms, 5×5×5 k-mesh, 5 steps): 29 s on 4 vCPUs (Intel Xeon)"}, {"method": "r²SCAN+D4", "program": "our DFT code", "values": {"volume": 24.31, "a": 5.875, "c": 11.27}, "minus_measured": {"volume": 0.15, "a": -0.001, "c": 0.072}, "volume_above_measured_percent": 0.6, "vCPU_hours": 0.096, "longest_run": "Our DFT code, r²SCAN+D4 single point (8 atoms, 75 k-points, spin-polarised): 17 s on 4 vCPUs (Intel Xeon)"}, {"method": "r²SCAN+rVV10", "program": "our DFT code", "values": {"volume": 24.24, "a": 5.867, "c": 11.264}, "minus_measured": {"volume": 0.08, "a": -0.009, "c": 0.066}, "volume_above_measured_percent": 0.3, "vCPU_hours": 0.097, "longest_run": "Our DFT code, r²SCAN+rVV10 relaxation (8 atoms, 5×5×5 k-mesh, 5 steps): 42 s on 4 vCPUs (AMD EPYC 7R43)"}, {"method": "SCAN", "program": "VASP 6.6.1", "values": {"volume": 24.39, "a": 5.873, "c": 11.311}, "minus_measured": {"volume": 0.23, "a": -0.003, "c": 0.113}, "volume_above_measured_percent": 0.9}], "hybrid functionals": [{"method": "B3LYP", "program": "our DFT code", "values": {"volume": 26.13, "a": 6.029, "c": 11.501}, "minus_measured": {"volume": 1.97, "a": 0.153, "c": 0.303}, "volume_above_measured_percent": 8.1, "vCPU_hours": 2.1, "longest_run": "Our DFT code, B3LYP single point (8 atoms, 75 k-points, spin-polarised): 2.3 min on 16 vCPUs (Intel Xeon)"}, {"method": "HSE06", "program": "our DFT code", "values": {"volume": 24.82, "a": 5.914, "c": 11.351}, "minus_measured": {"volume": 0.66, "a": 0.038, "c": 0.153}, "volume_above_measured_percent": 2.7, "vCPU_hours": 1.7, "longest_run": "Our DFT code, HSE06 single point (8 atoms, 75 k-points, spin-polarised): 3.9 min on 16 vCPUs (Intel Xeon)"}, {"method": "HSE06", "program": "VASP 6.6.1", "values": {"volume": 24.82, "a": 5.908, "c": 11.376}, "minus_measured": {"volume": 0.66, "a": 0.032, "c": 0.178}, "volume_above_measured_percent": 2.7}, {"method": "HSE06+D3", "program": "our DFT code", "values": {"volume": 23.73, "a": 5.831, "c": 11.169}, "minus_measured": {"volume": -0.43, "a": -0.045, "c": -0.029}, "volume_above_measured_percent": -1.8, "vCPU_hours": 1.2, "longest_run": "Our DFT code, HSE06+D3 single point (8 atoms, 75 k-points, spin-polarised): 94 s on 16 vCPUs (AMD EPYC)"}, {"method": "HSEsol", "program": "our DFT code", "values": {"volume": 23.85, "a": 5.83, "c": 11.228}, "minus_measured": {"volume": -0.31, "a": -0.046, "c": 0.03}, "volume_above_measured_percent": -1.3, "vCPU_hours": 3.1, "longest_run": "Our DFT code, HSEsol relaxation (8 atoms, 75 k-points, 4 steps): 6.5 min on 16 vCPUs (Intel Xeon)"}, {"method": "PBE0", "program": "our DFT code", "values": {"volume": 24.76, "a": 5.911, "c": 11.34}, "minus_measured": {"volume": 0.6, "a": 0.035, "c": 0.142}, "volume_above_measured_percent": 2.5, "vCPU_hours": 2.1, "longest_run": "Our DFT code, PBE0 single point (8 atoms, 75 k-points, spin-polarised): 2.8 min on 16 vCPUs (Intel Xeon)"}, {"method": "r²SCAN0", "program": "our DFT code", "values": {"volume": 24.5, "a": 5.899, "c": 11.267}, "minus_measured": {"volume": 0.34, "a": 0.023, "c": 0.069}, "volume_above_measured_percent": 1.4, "vCPU_hours": 2.4, "longest_run": "Our DFT code, r²SCAN0 single point (8 atoms, 75 k-points, spin-polarised): 2.5 min on 16 vCPUs (Intel Xeon)"}, {"method": "r²SCANh", "program": "our DFT code", "values": {"volume": 24.57, "a": 5.897, "c": 11.304}, "minus_measured": {"volume": 0.41, "a": 0.021, "c": 0.106}, "volume_above_measured_percent": 1.7, "vCPU_hours": 2.6, "longest_run": "Our DFT code, r²SCANh single point (8 atoms, 75 k-points, spin-polarised): 3.8 min on 16 vCPUs (Intel Xeon)"}]}, "without_a_value": [{"methods": ["r²SCAN-L in VASP"], "why": "Our set-up doesn't run it."}, {"methods": ["OFR2 in VASP"], "why": "Our set-up doesn't run it."}]}